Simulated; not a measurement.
{"formula": "Mo2N", "space_group": "I4_1/amd", "property": "formation and cohesive energy", "units": {"formation energy": "eV per atom", "cohesive energy": "eV per atom"}, "notes": ["A measured enthalpy of formation is usually for about 298 K, and from the elements in their standard states. It includes zero-point motion and the heat that the compound and its elements take up from 0 K, which a calculated formation energy leaves out.", "The measured volume is a single paper's, mostly at room temperature, and other papers' can differ from it by 1 or 2%.", "The starting structure is a measured one from the Crystallography Open Database, with 6 atoms in the primitive cell.", "A method without structure_from relaxed the crystal itself. Its time sums all of its runs on this crystal, with any search of magnetic orders. A method with structure_from starts from that ground state, whose runs its time leaves out, and so does one with relaxed_again_from, which then relaxes the crystal by its own method. Runs on elements and free atoms, which many crystals share, are mostly left out too. Machines differ, so like runs' times can differ severalfold. K-points are counted before symmetry."], "measured": [{"quantity": "enthalpy of formation", "value": -0.283, "conditions": "at 298 K, by combustion calorimetry, taken here to be of the form with space group I4_1/amd", "source": "quoted by Daclan et al., Journal of Mining and Metallurgy, Section B: Metallurgy, 2023"}, {"quantity": "cohesive energy", "value": 6.47, "conditions": "as an enthalpy, which we made from the first enthalpy of formation above and the elements' measured enthalpies of atomisation at 298 K", "source": "for the elements, McBride et al., NASA Glenn Coefficients for Calculating Thermodynamic Properties of Individual Species, 2002; Cox et al., CODATA Key Values for Thermodynamics, 1989", "remark": "Vibrations, and the free atoms' spin–orbit coupling, usually put such a value below the cohesive energy that is calculated without them, most of all with light or with heavy elements."}], "calculated": {"the local density approximation": [{"method": "LDA", "program": "our DFT code", "notes": ["Its PAW files were made for PBE, and in tests two programs' LDA formation energies typically differed by 0.01 eV per atom, and by 0.02 in oxides."], "values": {"formation energy": -0.551}, "minus_measured": {"formation energy": -0.268}, "volume_above_measured_percent": -1.6, "magnetic_order": "none", "vCPU_hours": 0.042, "longest_run": "Our DFT code, LDA relaxation (6 atoms, 12×12×12 k-mesh, 7 steps): 8 s on 4 vCPUs (AMD EPYC)"}], "GGAs": [{"method": "AM05", "program": "VASP 6.6.1", "notes": ["H₂ and N₂ may have been run in smaller boxes in this functional, which moves their energies by about 4 and 3 meV per atom."], "values": {"formation energy": -0.357}, "minus_measured": {"formation energy": -0.074}, "volume_above_measured_percent": -0.4, "magnetic_order": "none"}, {"method": "BLYP", "program": "our DFT code", "values": {"formation energy": -0.185}, "minus_measured": {"formation energy": 0.098}, "volume_above_measured_percent": 7.1, "magnetic_order": "none", "vCPU_hours": 0.087, "longest_run": "Our DFT code, BLYP single point (12 atoms, 216 k-points, spin-polarised, light settings): 9 s on 4 vCPUs (AMD EPYC)"}, {"method": "PBE", "program": "our DFT code", "values": {"formation energy": -0.267}, "minus_measured": {"formation energy": 0.016}, "volume_above_measured_percent": 3.0, "magnetic_order": "none", "vCPU_hours": 0.076, "longest_run": "Our DFT code, PBE single point (12 atoms, 216 k-points, spin-polarised, light settings): 8 s on 4 vCPUs (AMD EPYC)"}, {"method": "PBEsol", "program": "our DFT code", "values": {"formation energy": -0.409}, "minus_measured": {"formation energy": -0.126}, "volume_above_measured_percent": 0.1, "magnetic_order": "none", "vCPU_hours": 0.04, "longest_run": "Our DFT code, PBEsol relaxation (6 atoms, 12×12×12 k-mesh, 7 steps): 8 s on 4 vCPUs (AMD EPYC)"}, {"method": "revPBE", "program": "our DFT code", "values": {"formation energy": -0.166}, "minus_measured": {"formation energy": 0.117}, "volume_above_measured_percent": 3.9, "magnetic_order": "none", "vCPU_hours": 0.079, "longest_run": "Our DFT code, revPBE single point (12 atoms, 216 k-points, spin-polarised, light settings): 7 s on 4 vCPUs (AMD EPYC)"}, {"method": "RPBE", "program": "our DFT code", "values": {"formation energy": -0.148}, "minus_measured": {"formation energy": 0.135}, "volume_above_measured_percent": 4.3, "magnetic_order": "none", "vCPU_hours": 0.087, "longest_run": "Our DFT code, RPBE single point (12 atoms, 216 k-points, spin-polarised, light settings): 8 s on 4 vCPUs (AMD EPYC)"}], "GGAs with dispersion forces": [{"method": "BEEF-vdW", "program": "VASP 6.6.1", "values": {"formation energy": -0.202}, "minus_measured": {"formation energy": 0.081}, "volume_above_measured_percent": 3.4, "magnetic_order": "none"}, {"method": "optB86b-vdW", "program": "VASP 6.6.1", "values": {"formation energy": -0.404}, "minus_measured": {"formation energy": -0.121}, "volume_above_measured_percent": 1.7, "magnetic_order": "none"}, {"method": "optB88-vdW", "program": "VASP 6.6.1", "values": {"formation energy": -0.386}, "minus_measured": {"formation energy": -0.103}, "volume_above_measured_percent": 3.2, "magnetic_order": "none"}, {"method": "PBE+D3", "program": "our DFT code", "values": {"formation energy": -0.337}, "minus_measured": {"formation energy": -0.054}, "volume_above_measured_percent": 0.3, "magnetic_order": "none", "vCPU_hours": 0.078, "longest_run": "Our DFT code, PBE+D3 single point (12 atoms, 216 k-points, spin-polarised, light settings): 7 s on 4 vCPUs (AMD EPYC)"}, {"method": "rev-vdW-DF2", "program": "VASP 6.6.1", "values": {"formation energy": -0.39}, "minus_measured": {"formation energy": -0.107}, "volume_above_measured_percent": 1.8, "magnetic_order": "none"}, {"method": "revPBE+D3", "program": "our DFT code", "values": {"formation energy": -0.313}, "minus_measured": {"formation energy": -0.03}, "volume_above_measured_percent": -1.1, "magnetic_order": "none", "vCPU_hours": 0.036, "longest_run": "Our DFT code, revPBE+D3 single point with band energies (6 atoms, 800 k-points, bands at 301 k-points): 7 s on 4 vCPUs (AMD EPYC)"}, {"method": "rVV10", "program": "VASP 6.6.1", "values": {"formation energy": -0.264}, "minus_measured": {"formation energy": 0.019}, "volume_above_measured_percent": 5.6, "magnetic_order": "none"}, {"method": "vdW-DF-cx", "program": "VASP 6.6.1", "values": {"formation energy": -0.419}, "minus_measured": {"formation energy": -0.136}, "volume_above_measured_percent": 0.6, "magnetic_order": "none"}, {"method": "vdW-DF2", "program": "VASP 6.6.1", "values": {"formation energy": -0.185}, "minus_measured": {"formation energy": 0.098}, "volume_above_measured_percent": 9.9, "magnetic_order": "none"}, {"method": "vdW-DF3-opt2", "program": "VASP 6.6.1", "values": {"formation energy": -0.416}, "minus_measured": {"formation energy": -0.133}, "volume_above_measured_percent": 1.5, "magnetic_order": "none"}], "meta-GGAs": [{"method": "LAK", "program": "VASP 6.6.1", "values": {"formation energy": -0.245}, "minus_measured": {"formation energy": 0.038}, "volume_above_measured_percent": 4.6, "magnetic_order": "none"}, {"method": "MS2", "program": "VASP 6.6.1", "values": {"formation energy": -0.278}, "minus_measured": {"formation energy": 0.005}, "volume_above_measured_percent": 0.8, "magnetic_order": "none"}, {"method": "OFR2", "program": "VASP 6.6.1", "notes": ["In our tests this functional took one or more elements, which it isn't run on, to energies that seem too low by over 0.1 eV per atom. A compound could do the same."], "values": {"formation energy": -0.373}, "minus_measured": {"formation energy": -0.09}, "volume_above_measured_percent": 0.8, "magnetic_order": "none"}, {"method": "revTPSS", "program": "VASP 6.6.1", "notes": ["In our tests this functional took one or more elements, which it isn't run on, to energies that seem too low by over 0.1 eV per atom. A compound could do the same."], "values": {"formation energy": -0.316}, "minus_measured": {"formation energy": -0.033}, "volume_above_measured_percent": 1.1, "magnetic_order": "none"}, {"method": "r²SCAN", "program": "our DFT code", "values": {"formation energy": -0.319, "cohesive energy": 5.67}, "minus_measured": {"formation energy": -0.036, "cohesive energy": -0.8}, "volume_above_measured_percent": 1.7, "magnetic_order": "none", "vCPU_hours": 0.16, "longest_run": "Our DFT code, r²SCAN single point (6 atoms, 432 k-points, spin-polarised, light settings): 18 s on 4 vCPUs (AMD EPYC 7R43)"}, {"method": "r²SCAN", "program": "VASP 6.6.1", "values": {"formation energy": -0.326, "cohesive energy": 5.66}, "minus_measured": {"formation energy": -0.043, "cohesive energy": -0.81}, "volume_above_measured_percent": 1.6, "magnetic_order": "none"}, {"method": "r²SCAN+D3", "program": "our DFT code", "values": {"formation energy": -0.356}, "minus_measured": {"formation energy": -0.073}, "volume_above_measured_percent": 0.5, "magnetic_order": "none", "vCPU_hours": 0.12, "longest_run": "Our DFT code, r²SCAN+D3 single point (12 atoms, 216 k-points, spin-polarised, light settings): 8 s on 4 vCPUs (AMD EPYC)"}, {"method": "r²SCAN+D4", "program": "our DFT code", "values": {"formation energy": -0.373}, "minus_measured": {"formation energy": -0.09}, "volume_above_measured_percent": 0.9, "magnetic_order": "none", "vCPU_hours": 0.099, "longest_run": "Our DFT code, r²SCAN+D4 single point (12 atoms, 216 k-points, spin-polarised, light settings): 8 s on 4 vCPUs (AMD EPYC)"}, {"method": "r²SCAN+rVV10", "program": "our DFT code", "values": {"formation energy": -0.37, "cohesive energy": 5.97}, "minus_measured": {"formation energy": -0.087, "cohesive energy": -0.5}, "volume_above_measured_percent": 1.0, "magnetic_order": "none", "vCPU_hours": 0.12, "longest_run": "Our DFT code, r²SCAN+rVV10 single point (12 atoms, 216 k-points, spin-polarised, light settings): 9 s on 4 vCPUs (AMD EPYC)"}, {"method": "SCAN", "program": "VASP 6.6.1", "values": {"formation energy": -0.304}, "minus_measured": {"formation energy": -0.021}, "volume_above_measured_percent": 0.9, "magnetic_order": "none"}], "hybrid functionals": [{"method": "B3LYP", "program": "our DFT code", "values": {"formation energy": -0.177}, "minus_measured": {"formation energy": 0.106}, "volume_above_measured_percent": 3.4, "magnetic_order": "none", "vCPU_hours": 1.8, "longest_run": "Our DFT code, B3LYP single point (6 atoms, 6×6×6 k-mesh, spin-polarised): 2.0 min on 16 vCPUs (AMD EPYC)"}, {"method": "HSE06", "program": "our DFT code", "values": {"formation energy": -0.246}, "minus_measured": {"formation energy": 0.037}, "volume_above_measured_percent": -0.3, "magnetic_order": "none", "vCPU_hours": 1.3, "longest_run": "Our DFT code, HSE06 relaxation (6 atoms, 6×6×6 k-mesh, 9 steps): 2.4 min on 16 vCPUs (Intel Xeon)"}, {"method": "HSE06+D3", "program": "our DFT code", "values": {"formation energy": -0.309}, "minus_measured": {"formation energy": -0.026}, "volume_above_measured_percent": -3.4, "magnetic_order": "none", "vCPU_hours": 0.93, "longest_run": "Our DFT code, HSE06+D3 single point (6 atoms, 6×6×6 k-mesh, spin-polarised): 61 s on 16 vCPUs (Intel Xeon)"}, {"method": "HSEsol", "program": "our DFT code", "values": {"formation energy": -0.347}, "minus_measured": {"formation energy": -0.064}, "volume_above_measured_percent": -1.8, "magnetic_order": "none", "vCPU_hours": 1.1, "longest_run": "Our DFT code, HSEsol relaxation (6 atoms, 6×6×6 k-mesh, 8 steps): 72 s on 16 vCPUs (AMD EPYC)"}, {"method": "PBE0", "program": "our DFT code", "values": {"formation energy": -0.231}, "minus_measured": {"formation energy": 0.052}, "volume_above_measured_percent": -0.4, "magnetic_order": "none", "vCPU_hours": 1.2, "longest_run": "Our DFT code, PBE0 relaxation (6 atoms, 6×6×6 k-mesh, 6 steps): 69 s on 16 vCPUs (AMD EPYC)"}, {"method": "r²SCAN0", "program": "our DFT code", "values": {"formation energy": -0.245}, "minus_measured": {"formation energy": 0.038}, "volume_above_measured_percent": -0.8, "magnetic_order": "none", "vCPU_hours": 1.4, "longest_run": "Our DFT code, r²SCAN0 single point (6 atoms, 6×6×6 k-mesh, spin-polarised): 76 s on 16 vCPUs (AMD EPYC)"}, {"method": "r²SCANh", "program": "our DFT code", "values": {"formation energy": -0.291}, "minus_measured": {"formation energy": -0.008}, "volume_above_measured_percent": 0.7, "magnetic_order": "none", "vCPU_hours": 1.4, "longest_run": "Our DFT code, r²SCANh single point (6 atoms, 6×6×6 k-mesh, spin-polarised): 2.4 min on 16 vCPUs (Intel Xeon)"}]}, "without_a_value": [{"methods": ["PBE+U in our DFT code"], "why": "It ran, and gave no value of this that we count."}]}